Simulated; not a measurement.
{"formula": "BaZnOS", "space_group": "Cmcm", "property": "cell", "units": {"volume": "Å³ per atom", "a": "Å", "b": "Å", "c": "Å"}, "notes": ["The measured volume is a single paper's, mostly at room temperature, and other papers' can differ from it by 1 or 2%.", "A calculated cell leaves out zero-point and thermal expansion, unless its method names them.", "The starting structure is a measured one from the Crystallography Open Database, with 8 atoms in the primitive cell.", "A method without structure_from relaxed the crystal itself. Its time sums all of its runs on this crystal, with any search of magnetic orders. A method with structure_from starts from that ground state, whose runs its time leaves out, and so does one with relaxed_again_from, which then relaxes the crystal by its own method. Runs on elements and free atoms, which many crystals share, are mostly left out too. Machines differ, so like runs' times can differ severalfold. K-points are counted before symmetry."], "measured": [{"quantity": "volume", "value": 19.47, "conditions": "at 240 K", "source": "Broadley et al., Inorganic Chemistry, 2005; COD 4310117"}, {"quantity": "a", "value": 3.962, "conditions": "at 240 K", "source": "Broadley et al., Inorganic Chemistry, 2005; COD 4310117"}, {"quantity": "b", "value": 12.854, "conditions": "at 240 K", "source": "Broadley et al., Inorganic Chemistry, 2005; COD 4310117"}, {"quantity": "c", "value": 6.117, "conditions": "at 240 K", "source": "Broadley et al., Inorganic Chemistry, 2005; COD 4310117"}], "calculated": {"the local density approximation": [{"method": "LDA", "program": "our DFT code", "values": {"volume": 18.22, "a": 3.869, "b": 12.601, "c": 5.979}, "minus_measured": {"volume": -1.25, "a": -0.093, "b": -0.253, "c": -0.138}, "volume_above_measured_percent": -6.4, "vCPU_hours": 0.074, "longest_run": "Our DFT code, LDA single point with band energies (8 atoms, 72 k-points, bands at 8 k-points): 14 s on 4 vCPUs (Intel Xeon)"}], "GGAs": [{"method": "AM05", "program": "VASP 6.6.1", "values": {"volume": 19.1, "a": 3.92, "b": 12.834, "c": 6.075}, "minus_measured": {"volume": -0.37, "a": -0.042, "b": -0.02, "c": -0.042}, "volume_above_measured_percent": -1.9}, {"method": "BLYP", "program": "our DFT code", "values": {"volume": 21.09, "a": 4.034, "b": 13.328, "c": 6.274}, "minus_measured": {"volume": 1.62, "a": 0.072, "b": 0.474, "c": 0.157}, "volume_above_measured_percent": 8.3, "vCPU_hours": 0.061, "longest_run": "Our DFT code, BLYP single point with band energies (8 atoms, 72 k-points, bands at 82 k-points): 17 s on 4 vCPUs (Intel Xeon)"}, {"method": "PBE", "program": "VASP 6.6.1", "values": {"volume": 19.96, "a": 3.975, "b": 13.029, "c": 6.168}, "minus_measured": {"volume": 0.49, "a": 0.013, "b": 0.175, "c": 0.051}, "volume_above_measured_percent": 2.5}, {"method": "PBE", "program": "our DFT code", "values": {"volume": 19.94, "a": 3.973, "b": 13.029, "c": 6.163}, "minus_measured": {"volume": 0.47, "a": 0.011, "b": 0.175, "c": 0.046}, "volume_above_measured_percent": 2.4, "vCPU_hours": 0.062, "longest_run": "Our DFT code, PBE single point with band energies (8 atoms, 60 k-points, bands at 83 k-points): 16 s on 4 vCPUs (Intel Xeon)"}, {"method": "PBEsol", "program": "our DFT code", "values": {"volume": 18.87, "a": 3.912, "b": 12.755, "c": 6.05}, "minus_measured": {"volume": -0.6, "a": -0.05, "b": -0.099, "c": -0.067}, "volume_above_measured_percent": -3.1, "vCPU_hours": 0.061, "longest_run": "Our DFT code, PBEsol single point with band energies (8 atoms, 60 k-points, bands at 83 k-points): 16 s on 4 vCPUs (Intel Xeon)"}, {"method": "PBEsol", "program": "VASP 6.6.1", "values": {"volume": 18.87, "a": 3.908, "b": 12.77, "c": 6.049}, "minus_measured": {"volume": -0.6, "a": -0.054, "b": -0.084, "c": -0.068}, "volume_above_measured_percent": -3.1}, {"method": "revPBE", "program": "our DFT code", "values": {"volume": 20.58, "a": 4.011, "b": 13.184, "c": 6.225}, "minus_measured": {"volume": 1.11, "a": 0.049, "b": 0.33, "c": 0.108}, "volume_above_measured_percent": 5.7, "vCPU_hours": 0.058, "longest_run": "Our DFT code, revPBE relaxation (8 atoms, 60 k-points, 6 steps): 13 s on 4 vCPUs (Intel Xeon)"}, {"method": "RPBE", "program": "our DFT code", "values": {"volume": 20.82, "a": 4.025, "b": 13.246, "c": 6.249}, "minus_measured": {"volume": 1.35, "a": 0.063, "b": 0.392, "c": 0.132}, "volume_above_measured_percent": 6.9, "vCPU_hours": 0.064, "longest_run": "Our DFT code, RPBE single point with band energies (8 atoms, 72 k-points, bands at 82 k-points): 17 s on 4 vCPUs (Intel Xeon)"}], "GGAs with dispersion forces": [{"method": "BEEF-vdW", "program": "VASP 6.6.1", "values": {"volume": 20.28, "a": 3.986, "b": 13.138, "c": 6.196}, "minus_measured": {"volume": 0.81, "a": 0.024, "b": 0.284, "c": 0.079}, "volume_above_measured_percent": 4.2}, {"method": "optB86b-vdW", "program": "VASP 6.6.1", "values": {"volume": 19.28, "a": 3.941, "b": 12.853, "c": 6.091}, "minus_measured": {"volume": -0.19, "a": -0.021, "b": -0.001, "c": -0.026}, "volume_above_measured_percent": -1.0}, {"method": "optB88-vdW", "program": "VASP 6.6.1", "values": {"volume": 19.6, "a": 3.954, "b": 12.956, "c": 6.123}, "minus_measured": {"volume": 0.13, "a": -0.008, "b": 0.102, "c": 0.006}, "volume_above_measured_percent": 0.7}, {"method": "PBE+D3", "program": "our DFT code", "values": {"volume": 19.21, "a": 3.931, "b": 12.843, "c": 6.088}, "minus_measured": {"volume": -0.26, "a": -0.031, "b": -0.011, "c": -0.029}, "volume_above_measured_percent": -1.3, "vCPU_hours": 0.064, "longest_run": "Our DFT code, PBE+D3 single point with band energies (8 atoms, 60 k-points, bands at 83 k-points): 17 s on 4 vCPUs (Intel Xeon)"}, {"method": "rev-vdW-DF2", "program": "VASP 6.6.1", "values": {"volume": 19.36, "a": 3.94, "b": 12.891, "c": 6.097}, "minus_measured": {"volume": -0.11, "a": -0.022, "b": 0.037, "c": -0.02}, "volume_above_measured_percent": -0.6}, {"method": "revPBE+D3", "program": "our DFT code", "values": {"volume": 19.15, "a": 3.926, "b": 12.835, "c": 6.08}, "minus_measured": {"volume": -0.32, "a": -0.036, "b": -0.019, "c": -0.037}, "volume_above_measured_percent": -1.7, "vCPU_hours": 0.057, "longest_run": "Our DFT code, revPBE+D3 single point with band energies (8 atoms, 60 k-points, bands at 83 k-points): 15 s on 4 vCPUs (Intel Xeon)"}, {"method": "rVV10", "program": "VASP 6.6.1", "values": {"volume": 19.98, "a": 3.971, "b": 13.05, "c": 6.169}, "minus_measured": {"volume": 0.51, "a": 0.009, "b": 0.196, "c": 0.052}, "volume_above_measured_percent": 2.6}, {"method": "vdW-DF-cx", "program": "VASP 6.6.1", "values": {"volume": 18.99, "a": 3.927, "b": 12.767, "c": 6.059}, "minus_measured": {"volume": -0.48, "a": -0.035, "b": -0.087, "c": -0.058}, "volume_above_measured_percent": -2.5}, {"method": "vdW-DF2", "program": "VASP 6.6.1", "values": {"volume": 21.27, "a": 4.049, "b": 13.345, "c": 6.297}, "minus_measured": {"volume": 1.8, "a": 0.087, "b": 0.491, "c": 0.18}, "volume_above_measured_percent": 9.2}, {"method": "vdW-DF3-opt2", "program": "VASP 6.6.1", "values": {"volume": 19.22, "a": 3.932, "b": 12.859, "c": 6.083}, "minus_measured": {"volume": -0.25, "a": -0.03, "b": 0.005, "c": -0.034}, "volume_above_measured_percent": -1.3}], "meta-GGAs": [{"method": "LAK", "program": "VASP 6.6.1", "values": {"volume": 20.32, "a": 3.993, "b": 13.105, "c": 6.213}, "minus_measured": {"volume": 0.85, "a": 0.031, "b": 0.251, "c": 0.096}, "volume_above_measured_percent": 4.4}, {"method": "MS2", "program": "VASP 6.6.1", "values": {"volume": 19.33, "a": 3.942, "b": 12.88, "c": 6.093}, "minus_measured": {"volume": -0.14, "a": -0.02, "b": 0.026, "c": -0.024}, "volume_above_measured_percent": -0.7}, {"method": "revTPSS", "program": "VASP 6.6.1", "values": {"volume": 19.37, "a": 3.958, "b": 12.833, "c": 6.103}, "minus_measured": {"volume": -0.1, "a": -0.004, "b": -0.021, "c": -0.014}, "volume_above_measured_percent": -0.5}, {"method": "r²SCAN", "program": "our DFT code", "values": {"volume": 19.53, "a": 3.954, "b": 12.904, "c": 6.124}, "minus_measured": {"volume": 0.06, "a": -0.008, "b": 0.05, "c": 0.007}, "volume_above_measured_percent": 0.3, "vCPU_hours": 0.066, "longest_run": "Our DFT code, r²SCAN single point with band energies (8 atoms, 60 k-points, bands at 83 k-points): 18 s on 4 vCPUs (Intel Xeon)"}, {"method": "r²SCAN", "program": "VASP 6.6.1", "values": {"volume": 19.54, "a": 3.952, "b": 12.915, "c": 6.126}, "minus_measured": {"volume": 0.07, "a": -0.01, "b": 0.061, "c": 0.009}, "volume_above_measured_percent": 0.4}, {"method": "r²SCAN", "program": "ABINIT 10.8.3", "values": {"volume": 19.74, "a": 3.966, "b": 12.953, "c": 6.147}, "minus_measured": {"volume": 0.27, "a": 0.004, "b": 0.099, "c": 0.03}, "volume_above_measured_percent": 1.4}, {"method": "r²SCAN+D3", "program": "our DFT code", "values": {"volume": 19.2, "a": 3.936, "b": 12.815, "c": 6.091}, "minus_measured": {"volume": -0.27, "a": -0.026, "b": -0.039, "c": -0.026}, "volume_above_measured_percent": -1.4, "vCPU_hours": 0.064, "longest_run": "Our DFT code, r²SCAN+D3 relaxation (8 atoms, 60 k-points, 6 steps): 13 s on 4 vCPUs (Intel Xeon)"}, {"method": "r²SCAN+D4", "program": "our DFT code", "values": {"volume": 19.31, "a": 3.942, "b": 12.846, "c": 6.102}, "minus_measured": {"volume": -0.16, "a": -0.02, "b": -0.008, "c": -0.015}, "volume_above_measured_percent": -0.8, "vCPU_hours": 0.066, "longest_run": "Our DFT code, r²SCAN+D4 single point with band energies (8 atoms, 60 k-points, bands at 83 k-points): 16 s on 4 vCPUs (Intel Xeon)"}, {"method": "r²SCAN+rVV10", "program": "our DFT code", "values": {"volume": 19.21, "a": 3.939, "b": 12.813, "c": 6.09}, "minus_measured": {"volume": -0.26, "a": -0.023, "b": -0.041, "c": -0.027}, "volume_above_measured_percent": -1.4, "vCPU_hours": 0.063, "longest_run": "Our DFT code, r²SCAN+rVV10 single point with band energies (8 atoms, 60 k-points, bands at 83 k-points): 16 s on 4 vCPUs (Intel Xeon)"}, {"method": "SCAN", "program": "VASP 6.6.1", "values": {"volume": 19.42, "a": 3.94, "b": 12.897, "c": 6.115}, "minus_measured": {"volume": -0.05, "a": -0.022, "b": 0.043, "c": -0.002}, "volume_above_measured_percent": -0.3}], "hybrid functionals": [{"method": "B3LYP", "program": "our DFT code", "values": {"volume": 20.52, "a": 4.009, "b": 13.177, "c": 6.213}, "minus_measured": {"volume": 1.05, "a": 0.047, "b": 0.323, "c": 0.096}, "volume_above_measured_percent": 5.4, "vCPU_hours": 0.31, "longest_run": "Our DFT code, B3LYP relaxation (8 atoms, 45 k-points, 6 steps): 40 s on 16 vCPUs (Intel Xeon)"}, {"method": "HSE06", "program": "our DFT code", "values": {"volume": 19.59, "a": 3.963, "b": 12.921, "c": 6.121}, "minus_measured": {"volume": 0.12, "a": 0.001, "b": 0.067, "c": 0.004}, "volume_above_measured_percent": 0.6, "vCPU_hours": 0.25, "longest_run": "Our DFT code, r²SCAN single point with band energies (8 atoms, 60 k-points, bands at 83 k-points): 32 s on 4 vCPUs (Intel Xeon)"}, {"method": "HSE06", "program": "VASP 6.6.1", "values": {"volume": 19.63, "a": 3.963, "b": 12.941, "c": 6.126}, "minus_measured": {"volume": 0.16, "a": 0.001, "b": 0.087, "c": 0.009}, "volume_above_measured_percent": 0.8}, {"method": "HSE06+D3", "program": "our DFT code", "values": {"volume": 18.67, "a": 3.911, "b": 12.679, "c": 6.025}, "minus_measured": {"volume": -0.8, "a": -0.051, "b": -0.175, "c": -0.092}, "volume_above_measured_percent": -4.1, "vCPU_hours": 0.23, "longest_run": "Our DFT code, HSE06+D3 relaxation (8 atoms, 45 k-points, 6 steps): 18 s on 16 vCPUs (AMD EPYC)"}, {"method": "HSEsol", "program": "our DFT code", "values": {"volume": 18.87, "a": 3.918, "b": 12.743, "c": 6.046}, "minus_measured": {"volume": -0.6, "a": -0.044, "b": -0.111, "c": -0.071}, "volume_above_measured_percent": -3.1, "vCPU_hours": 0.71, "longest_run": "Our DFT code, HSEsol relaxation (8 atoms, 45 k-points, 6 steps): 1.8 min on 16 vCPUs (Intel Xeon)"}, {"method": "PBE0", "program": "our DFT code", "values": {"volume": 19.56, "a": 3.961, "b": 12.911, "c": 6.119}, "minus_measured": {"volume": 0.09, "a": -0.001, "b": 0.057, "c": 0.002}, "volume_above_measured_percent": 0.4, "vCPU_hours": 0.38, "longest_run": "Our DFT code, PBE0 relaxation (8 atoms, 45 k-points, 5 steps): 40 s on 16 vCPUs (Intel Xeon)"}, {"method": "r²SCAN0", "program": "our DFT code", "values": {"volume": 19.39, "a": 3.953, "b": 12.856, "c": 6.106}, "minus_measured": {"volume": -0.08, "a": -0.009, "b": 0.002, "c": -0.011}, "volume_above_measured_percent": -0.4, "vCPU_hours": 0.26, "longest_run": "Our DFT code, r²SCAN single point with band energies (8 atoms, 60 k-points, bands at 83 k-points): 30 s on 4 vCPUs (Intel Xeon)"}, {"method": "r²SCANh", "program": "our DFT code", "values": {"volume": 19.48, "a": 3.954, "b": 12.882, "c": 6.117}, "minus_measured": {"volume": 0.01, "a": -0.008, "b": 0.028, "c": 0.0}, "volume_above_measured_percent": 0.0, "vCPU_hours": 0.35, "longest_run": "Our DFT code, r²SCANh relaxation (8 atoms, 45 k-points, 5 steps): 44 s on 16 vCPUs (Intel Xeon)"}]}, "without_a_value": [{"methods": ["r²SCAN-L in VASP"], "why": "Our set-up doesn't run it."}, {"methods": ["OFR2 in VASP"], "why": "Our set-up doesn't run it."}]}